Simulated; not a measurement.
{"formula": "CuBr", "space_group": "F-43m", "property": "optical phonons", "units": {"highest phonon at Γ without LO–TO splitting": "cm⁻¹"}, "notes": ["A measured frequency includes anharmonicity, which a harmonic one leaves out, and a mode that the measurement doesn't see can lie higher.", "The starting structure is a measured one from the Crystallography Open Database, with 2 atoms in the primitive cell.", "A method without structure_from relaxed the crystal itself. Its time sums all of its runs on this crystal, with any search of magnetic orders. A method with structure_from starts from that ground state, whose runs its time leaves out, and so does one with relaxed_again_from, which then relaxes the crystal by its own method. Runs on elements and free atoms, which many crystals share, are mostly left out too. Machines differ, so like runs' times can differ severalfold. K-points are counted before symmetry."], "measured": [{"quantity": "highest zone-centre phonon that isn't an LO mode", "value": 138, "conditions": "at 80 K, by Raman scattering, on a single crystal", "source": "Vardeny and Brafman, Physical Review B, 1980"}], "calculated": {"learned potentials": [{"method": "PET-MAD, harmonic, on a structure that the potential relaxed and DFT didn't", "program": "the learned potential PET-MAD", "relaxed_again_from": "r²SCAN", "calculation": "harmonic phonons in a learned potential", "values": {"highest phonon at Γ without LO–TO splitting": 136}, "minus_measured": {"highest phonon at Γ without LO–TO splitting": -2}, "vCPU_hours": 0.019, "longest_run": "phonopy, phonon spectrum and thermal properties from given force constants (2 atoms): 1 s on 4 vCPUs (AMD EPYC)"}, {"method": "PET-OMAD, harmonic, on a structure that the potential relaxed and DFT didn't", "program": "the learned potential PET-OMAD", "relaxed_again_from": "r²SCAN", "calculation": "harmonic phonons in a learned potential", "values": {"highest phonon at Γ without LO–TO splitting": 143}, "minus_measured": {"highest phonon at Γ without LO–TO splitting": 5}, "vCPU_hours": 0.014, "longest_run": "phonopy, phonon spectrum and thermal properties from given force constants (2 atoms): 2 s on 4 vCPUs (AMD EPYC)"}, {"method": "PET-OMat, harmonic, on a structure that the potential relaxed and DFT didn't", "program": "the learned potential PET-OMat", "relaxed_again_from": "r²SCAN", "calculation": "harmonic phonons in a learned potential", "values": {"highest phonon at Γ without LO–TO splitting": 124}, "minus_measured": {"highest phonon at Γ without LO–TO splitting": -14}, "vCPU_hours": 0.017, "longest_run": "phonopy, phonon spectrum and thermal properties from given force constants (2 atoms): 2 s on 4 vCPUs (AMD EPYC)"}], "the local density approximation": [{"method": "LDA", "program": "our DFT code", "structure_from": "LDA", "calculation": "lattice dynamics at Γ", "values": {"highest phonon at Γ without LO–TO splitting": 159}, "minus_measured": {"highest phonon at Γ without LO–TO splitting": 21}, "vCPU_hours": 0.034, "longest_run": "Our DFT code, LDA DFPT Γ-point phonons with their ground state (2 atoms, 1,024 k-points): 31 s on 4 vCPUs (Intel Xeon)"}], "GGAs": [{"method": "AM05", "program": "VASP 6.6.1", "structure_from": "AM05", "calculation": "lattice dynamics at Γ", "values": {"highest phonon at Γ without LO–TO splitting": 135}, "minus_measured": {"highest phonon at Γ without LO–TO splitting": -3}}, {"method": "BLYP", "program": "our DFT code", "structure_from": "BLYP", "calculation": "lattice dynamics at Γ", "values": {"highest phonon at Γ without LO–TO splitting": 93.7}, "minus_measured": {"highest phonon at Γ without LO–TO splitting": -44.3}, "vCPU_hours": 0.0056, "longest_run": "Our DFT code, BLYP DFPT Γ-point phonons with their ground state (2 atoms, 9×9×9 k-mesh): 5 s on 4 vCPUs (Intel Xeon)"}, {"method": "PBE", "program": "our DFT code", "structure_from": "PBE", "calculation": "lattice dynamics at Γ", "values": {"highest phonon at Γ without LO–TO splitting": 118}, "minus_measured": {"highest phonon at Γ without LO–TO splitting": -20}, "vCPU_hours": 0.0078, "longest_run": "Our DFT code, PBE DFPT Γ-point phonons with their ground state (2 atoms, 9×9×9 k-mesh): 7 s on 4 vCPUs (Intel Xeon)"}, {"method": "PBEsol", "program": "our DFT code", "structure_from": "PBEsol", "calculation": "lattice dynamics at Γ", "values": {"highest phonon at Γ without LO–TO splitting": 144}, "minus_measured": {"highest phonon at Γ without LO–TO splitting": 6}, "vCPU_hours": 0.039, "longest_run": "Our DFT code, PBEsol DFPT Γ-point phonons with their ground state (2 atoms, 1,024 k-points): 35 s on 4 vCPUs (Intel Xeon)"}, {"method": "revPBE", "program": "our DFT code", "structure_from": "revPBE", "calculation": "lattice dynamics at Γ", "values": {"highest phonon at Γ without LO–TO splitting": 102}, "minus_measured": {"highest phonon at Γ without LO–TO splitting": -36}, "vCPU_hours": 0.013, "longest_run": "Our DFT code, revPBE DFPT Γ-point phonons with their ground state (2 atoms, 9×9×9 k-mesh): 12 s on 4 vCPUs (Intel Xeon)"}, {"method": "RPBE", "program": "our DFT code", "structure_from": "RPBE", "calculation": "lattice dynamics at Γ", "values": {"highest phonon at Γ without LO–TO splitting": 95.1}, "minus_measured": {"highest phonon at Γ without LO–TO splitting": -42.9}, "vCPU_hours": 0.033, "longest_run": "Our DFT code, RPBE DFPT Γ-point phonons with their ground state (2 atoms, 9×9×9 k-mesh): 30 s on 4 vCPUs (Intel Xeon)"}], "GGAs with dispersion forces": [{"method": "BEEF-vdW", "program": "VASP 6.6.1", "structure_from": "BEEF-vdW", "calculation": "lattice dynamics at Γ", "values": {"highest phonon at Γ without LO–TO splitting": 103}, "minus_measured": {"highest phonon at Γ without LO–TO splitting": -35}}, {"method": "optB86b-vdW", "program": "VASP 6.6.1", "structure_from": "optB86b-vdW", "calculation": "lattice dynamics at Γ", "values": {"highest phonon at Γ without LO–TO splitting": 132}, "minus_measured": {"highest phonon at Γ without LO–TO splitting": -6}}, {"method": "optB88-vdW", "program": "VASP 6.6.1", "structure_from": "optB88-vdW", "calculation": "lattice dynamics at Γ", "values": {"highest phonon at Γ without LO–TO splitting": 126}, "minus_measured": {"highest phonon at Γ without LO–TO splitting": -12}}, {"method": "PBE+D3", "program": "our DFT code", "structure_from": "PBE+D3", "calculation": "lattice dynamics at Γ", "values": {"highest phonon at Γ without LO–TO splitting": 140}, "minus_measured": {"highest phonon at Γ without LO–TO splitting": 2}, "vCPU_hours": 0.013, "longest_run": "Our DFT code, PBE+D3 DFPT Γ-point phonons with their ground state (2 atoms, 1,024 k-points): 12 s on 4 vCPUs (Intel Xeon)"}, {"method": "rev-vdW-DF2", "program": "VASP 6.6.1", "structure_from": "rev-vdW-DF2", "calculation": "lattice dynamics at Γ", "values": {"highest phonon at Γ without LO–TO splitting": 130}, "minus_measured": {"highest phonon at Γ without LO–TO splitting": -8}}, {"method": "revPBE+D3", "program": "our DFT code", "structure_from": "revPBE+D3", "calculation": "lattice dynamics at Γ", "values": {"highest phonon at Γ without LO–TO splitting": 148}, "minus_measured": {"highest phonon at Γ without LO–TO splitting": 10}, "vCPU_hours": 0.0078, "longest_run": "Our DFT code, revPBE+D3 DFPT Γ-point phonons with their ground state (2 atoms, 1,024 k-points): 7 s on 4 vCPUs (Intel Xeon)"}, {"method": "rVV10", "program": "VASP 6.6.1", "structure_from": "rVV10", "calculation": "lattice dynamics at Γ", "values": {"highest phonon at Γ without LO–TO splitting": 122}, "minus_measured": {"highest phonon at Γ without LO–TO splitting": -16}}, {"method": "vdW-DF-cx", "program": "VASP 6.6.1", "structure_from": "vdW-DF-cx", "calculation": "lattice dynamics at Γ", "values": {"highest phonon at Γ without LO–TO splitting": 139}, "minus_measured": {"highest phonon at Γ without LO–TO splitting": 1}}, {"method": "vdW-DF2", "program": "VASP 6.6.1", "structure_from": "vdW-DF2", "calculation": "lattice dynamics at Γ", "values": {"highest phonon at Γ without LO–TO splitting": 92.0}, "minus_measured": {"highest phonon at Γ without LO–TO splitting": -46.0}}, {"method": "vdW-DF3-opt2", "program": "VASP 6.6.1", "structure_from": "vdW-DF3-opt2", "calculation": "lattice dynamics at Γ", "values": {"highest phonon at Γ without LO–TO splitting": 133}, "minus_measured": {"highest phonon at Γ without LO–TO splitting": -5}}], "meta-GGAs": [{"method": "LAK", "program": "VASP 6.6.1", "structure_from": "LAK", "calculation": "lattice dynamics at Γ", "values": {"highest phonon at Γ without LO–TO splitting": 116}, "minus_measured": {"highest phonon at Γ without LO–TO splitting": -22}}, {"method": "MS2", "program": "VASP 6.6.1", "structure_from": "MS2", "calculation": "lattice dynamics at Γ", "values": {"highest phonon at Γ without LO–TO splitting": 131}, "minus_measured": {"highest phonon at Γ without LO–TO splitting": -7}}, {"method": "OFR2", "program": "VASP 6.6.1", "structure_from": "OFR2", "calculation": "lattice dynamics at Γ", "values": {"highest phonon at Γ without LO–TO splitting": 146}, "minus_measured": {"highest phonon at Γ without LO–TO splitting": 8}}, {"method": "revTPSS", "program": "VASP 6.6.1", "structure_from": "revTPSS", "calculation": "lattice dynamics at Γ", "values": {"highest phonon at Γ without LO–TO splitting": 128}, "minus_measured": {"highest phonon at Γ without LO–TO splitting": -10}}, {"method": "r²SCAN", "program": "our DFT code", "structure_from": "r²SCAN", "calculation": "lattice dynamics at Γ", "values": {"highest phonon at Γ without LO–TO splitting": 132}, "minus_measured": {"highest phonon at Γ without LO–TO splitting": -6}, "vCPU_hours": 0.038, "longest_run": "Our DFT code, r²SCAN DFPT Γ-point phonons with their ground state (2 atoms, 8×8×8 k-mesh): 34 s on 4 vCPUs (Intel Xeon)"}, {"method": "r²SCAN+D3", "program": "our DFT code", "structure_from": "r²SCAN+D3", "calculation": "lattice dynamics at Γ", "values": {"highest phonon at Γ without LO–TO splitting": 141}, "minus_measured": {"highest phonon at Γ without LO–TO splitting": 3}, "vCPU_hours": 0.046, "longest_run": "Our DFT code, r²SCAN+D3 DFPT Γ-point phonons with their ground state (2 atoms, 8×8×8 k-mesh): 41 s on 4 vCPUs (Intel Xeon)"}, {"method": "r²SCAN+D4", "program": "our DFT code", "structure_from": "r²SCAN+D4", "calculation": "lattice dynamics at Γ", "values": {"highest phonon at Γ without LO–TO splitting": 139}, "minus_measured": {"highest phonon at Γ without LO–TO splitting": 1}, "vCPU_hours": 0.017, "longest_run": "Our DFT code, r²SCAN+D4 finite-difference Γ-point phonons with their ground state (2 atoms, 8×8×8 k-mesh): 15 s on 4 vCPUs (Intel Xeon)"}, {"method": "r²SCAN+rVV10", "program": "our DFT code", "structure_from": "r²SCAN+rVV10", "calculation": "lattice dynamics at Γ", "values": {"highest phonon at Γ without LO–TO splitting": 141}, "minus_measured": {"highest phonon at Γ without LO–TO splitting": 3}, "vCPU_hours": 0.051, "longest_run": "Our DFT code, r²SCAN+rVV10 finite-difference Γ-point phonons with their ground state (2 atoms, 8×8×8 k-mesh): 46 s on 4 vCPUs (Intel Xeon)"}, {"method": "r²SCAN-L", "program": "VASP 6.6.1", "structure_from": "r²SCAN-L", "calculation": "lattice dynamics at Γ", "values": {"highest phonon at Γ without LO–TO splitting": 126}, "minus_measured": {"highest phonon at Γ without LO–TO splitting": -12}}, {"method": "SCAN", "program": "VASP 6.6.1", "structure_from": "SCAN", "calculation": "lattice dynamics at Γ", "values": {"highest phonon at Γ without LO–TO splitting": 126}, "minus_measured": {"highest phonon at Γ without LO–TO splitting": -12}}], "hybrid functionals": [{"method": "B3LYP", "program": "our DFT code", "structure_from": "B3LYP", "calculation": "lattice dynamics at Γ", "values": {"highest phonon at Γ without LO–TO splitting": 107}, "minus_measured": {"highest phonon at Γ without LO–TO splitting": -31}, "vCPU_hours": 1.3, "longest_run": "Our DFT code, B3LYP DFPT Γ-point phonons with their ground state (2 atoms, 9×9×9 k-mesh): 4.8 min on 16 vCPUs (Intel Xeon)"}, {"method": "HSE06", "program": "our DFT code", "structure_from": "HSE06", "calculation": "lattice dynamics at Γ", "values": {"highest phonon at Γ without LO–TO splitting": 126}, "minus_measured": {"highest phonon at Γ without LO–TO splitting": -12}, "vCPU_hours": 0.22, "longest_run": "Our DFT code, HSE06 DFPT Γ-point phonons with their ground state (2 atoms, 8×8×8 k-mesh): 49 s on 16 vCPUs (Intel Xeon)"}, {"method": "HSE06+D3", "program": "our DFT code", "structure_from": "HSE06+D3", "calculation": "lattice dynamics at Γ", "values": {"highest phonon at Γ without LO–TO splitting": 149}, "minus_measured": {"highest phonon at Γ without LO–TO splitting": 11}, "vCPU_hours": 0.23, "longest_run": "Our DFT code, HSE06+D3 DFPT Γ-point phonons with their ground state (2 atoms, 8×8×8 k-mesh): 52 s on 16 vCPUs (Intel Xeon)"}, {"method": "HSEsol", "program": "our DFT code", "structure_from": "HSEsol", "calculation": "lattice dynamics at Γ", "values": {"highest phonon at Γ without LO–TO splitting": 143}, "minus_measured": {"highest phonon at Γ without LO–TO splitting": 5}, "vCPU_hours": 0.25, "longest_run": "Our DFT code, HSEsol DFPT Γ-point phonons with their ground state (2 atoms, 8×8×8 k-mesh): 56 s on 16 vCPUs (Intel Xeon)"}, {"method": "PBE0", "program": "our DFT code", "structure_from": "PBE0", "calculation": "lattice dynamics at Γ", "values": {"highest phonon at Γ without LO–TO splitting": 126}, "minus_measured": {"highest phonon at Γ without LO–TO splitting": -12}, "vCPU_hours": 0.8, "longest_run": "Our DFT code, PBE0 DFPT Γ-point phonons with their ground state (2 atoms, 8×8×8 k-mesh): 3.0 min on 16 vCPUs (Intel Xeon)"}, {"method": "r²SCAN0", "program": "our DFT code", "structure_from": "r²SCAN0", "calculation": "lattice dynamics at Γ", "values": {"highest phonon at Γ without LO–TO splitting": 133}, "minus_measured": {"highest phonon at Γ without LO–TO splitting": -5}, "vCPU_hours": 0.31, "longest_run": "Our DFT code, r²SCAN0 DFPT Γ-point phonons with their ground state (2 atoms, 8×8×8 k-mesh): 70 s on 16 vCPUs (Intel Xeon)"}, {"method": "r²SCANh", "program": "our DFT code", "structure_from": "r²SCANh", "calculation": "lattice dynamics at Γ", "values": {"highest phonon at Γ without LO–TO splitting": 133}, "minus_measured": {"highest phonon at Γ without LO–TO splitting": -5}, "vCPU_hours": 0.28, "longest_run": "Our DFT code, r²SCANh DFPT Γ-point phonons with their ground state (2 atoms, 8×8×8 k-mesh): 64 s on 16 vCPUs (Intel Xeon)"}]}}